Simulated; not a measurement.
{"formula": "VN", "space_group": "Fm-3m", "property": "formation and cohesive energy", "units": {"formation energy": "eV per atom", "cohesive energy": "eV per atom"}, "notes": ["A measured enthalpy of formation is usually for about 298 K, and from the elements in their standard states. It includes zero-point motion and the heat that the compound and its elements take up from 0 K, which a calculated formation energy leaves out.", "The measured volume is a single paper's, mostly at room temperature, and other papers' can differ from it by 1 or 2%.", "The starting structure is a measured one from the Crystallography Open Database, with 2 atoms in the primitive cell.", "Each ground state has the lowest of a few collinear magnetic orders, which needn't be the real crystal's.", "A method without structure_from relaxed the crystal itself. Its time sums all of its runs on this crystal, with any search of magnetic orders. A method with structure_from starts from that ground state, whose runs its time leaves out, and so does one with relaxed_again_from, which then relaxes the crystal by its own method. Runs on elements and free atoms, which many crystals share, are mostly left out too. Machines differ, so like runs' times can differ severalfold. K-points are counted before symmetry."], "measured": [{"quantity": "enthalpy of formation", "value": -1.125, "conditions": "by combustion calorimetry, taken here to be of the form with space group Fm-3m", "source": "quoted by Storms, Los Alamos Scientific Laboratory Report LA-2942, 1964"}, {"quantity": "cohesive energy", "value": 6.26, "conditions": "as an enthalpy, which we made from the first enthalpy of formation above and the elements' measured enthalpies of atomisation at 298 K", "source": "for the elements, McBride et al., NASA Glenn Coefficients for Calculating Thermodynamic Properties of Individual Species, 2002; Cox et al., CODATA Key Values for Thermodynamics, 1989", "remark": "Vibrations, and the free atoms' spin–orbit coupling, usually put such a value below the cohesive energy that is calculated without them, most of all with light or with heavy elements."}], "calculated": {"learned potentials": [{"method": "MACE-MPA-0 (a learned potential that was trained on PBE), at its own relaxed structure and not DFT's", "program": "UPET 0.3.1; MACE 0.3.16; ASE 3.30", "values": {"formation energy": -0.984}, "minus_measured": {"formation energy": 0.141}, "vCPU_hours": 0.2, "longest_run": "The learned potentials MACE-MPA-0, PET-MAD, PET-OMat and PET-OMATPES, relaxation in each (22 atoms): 28 s on 4 vCPUs (AMD EPYC)", "time_is_shared_with": ["PET-OMATPES", "PET-OMat"]}, {"method": "PET-OMat (a learned potential that was trained on PBE), at its own relaxed structure and not DFT's", "program": "UPET 0.3.1; MACE 0.3.16; ASE 3.30", "values": {"formation energy": -0.98}, "minus_measured": {"formation energy": 0.145}, "vCPU_hours": 0.2, "longest_run": "The learned potentials MACE-MPA-0, PET-MAD, PET-OMat and PET-OMATPES, relaxation in each (22 atoms): 28 s on 4 vCPUs (AMD EPYC)", "time_is_shared_with": ["PET-OMATPES", "MACE-MPA-0"]}, {"method": "PET-OMATPES (a learned potential that was trained on r²SCAN), at its own relaxed structure and not DFT's", "program": "UPET 0.3.1; MACE 0.3.16; ASE 3.30", "values": {"formation energy": -1.137}, "minus_measured": {"formation energy": -0.012}, "vCPU_hours": 0.2, "longest_run": "The learned potentials MACE-MPA-0, PET-MAD, PET-OMat and PET-OMATPES, relaxation in each (22 atoms): 28 s on 4 vCPUs (AMD EPYC)", "time_is_shared_with": ["PET-OMat", "MACE-MPA-0"]}], "the local density approximation": [{"method": "LDA", "program": "our DFT code", "notes": ["Its PAW files were made for PBE, and in tests two programs' LDA formation energies typically differed by 0.01 eV per atom, and by 0.02 in oxides."], "values": {"formation energy": -1.379}, "minus_measured": {"formation energy": -0.254}, "volume_above_measured_percent": -6.5, "magnetic_order": "none", "vCPU_hours": 0.092, "longest_run": "Our DFT code, LDA relaxation (2 atoms, 5,488 k-points, spin-polarised, 5 steps): 24 s on 4 vCPUs (Intel Xeon)"}], "GGAs": [{"method": "AM05", "program": "VASP 6.6.1", "notes": ["H₂ and N₂ may have been run in smaller boxes in this functional, which moves their energies by about 4 and 3 meV per atom."], "values": {"formation energy": -1.079}, "minus_measured": {"formation energy": 0.046}, "volume_above_measured_percent": -4.7, "magnetic_order": "none"}, {"method": "BLYP", "program": "our DFT code", "values": {"formation energy": -0.887}, "minus_measured": {"formation energy": 0.238}, "volume_above_measured_percent": 3.4, "magnetic_order": "antiferromagnetic", "vCPU_hours": 0.23, "longest_run": "Our DFT code, BLYP relaxation (2 atoms, 17×17×17 k-mesh, spin-polarised, 5 steps): 27 s on 4 vCPUs (Intel Xeon)"}, {"method": "PBE", "program": "VASP 6.6.1", "values": {"formation energy": -0.974}, "minus_measured": {"formation energy": 0.151}, "volume_above_measured_percent": -1.2, "magnetic_order": "none"}, {"method": "PBE", "program": "our DFT code", "values": {"formation energy": -0.964}, "minus_measured": {"formation energy": 0.161}, "volume_above_measured_percent": -1.2, "magnetic_order": "none", "vCPU_hours": 0.25, "longest_run": "Our DFT code, PBE single point (8 atoms, 864 k-points, spin-polarised, light settings): 35 s on 4 vCPUs (Intel Xeon)"}, {"method": "PBEsol", "program": "our DFT code", "values": {"formation energy": -1.166}, "minus_measured": {"formation energy": -0.041}, "volume_above_measured_percent": -4.3, "magnetic_order": "none", "vCPU_hours": 0.056, "longest_run": "Our DFT code, PBEsol relaxation (2 atoms, 17×17×17 k-mesh, spin-polarised, 4 steps): 9 s on 4 vCPUs (Intel Xeon)"}, {"method": "PBEsol", "program": "VASP 6.6.1", "values": {"formation energy": -1.182}, "minus_measured": {"formation energy": -0.057}, "volume_above_measured_percent": -4.3, "magnetic_order": "none"}, {"method": "revPBE", "program": "our DFT code", "values": {"formation energy": -0.816}, "minus_measured": {"formation energy": 0.309}, "volume_above_measured_percent": 0.7, "magnetic_order": "antiferromagnetic", "vCPU_hours": 0.24, "longest_run": "Our DFT code, revPBE relaxation (2 atoms, 17×17×17 k-mesh, spin-polarised, 5 steps): 27 s on 4 vCPUs (Intel Xeon)"}, {"method": "RPBE", "program": "our DFT code", "values": {"formation energy": -0.791}, "minus_measured": {"formation energy": 0.334}, "volume_above_measured_percent": 1.4, "magnetic_order": "antiferromagnetic", "vCPU_hours": 0.21, "longest_run": "Our DFT code, RPBE relaxation (2 atoms, 17×17×17 k-mesh, spin-polarised, 4 steps): 19 s on 4 vCPUs (Intel Xeon)"}], "GGAs with dispersion forces": [{"method": "BEEF-vdW", "program": "VASP 6.6.1", "values": {"formation energy": -0.888}, "minus_measured": {"formation energy": 0.237}, "volume_above_measured_percent": 0.2, "magnetic_order": "antiferromagnetic"}, {"method": "optB86b-vdW", "program": "VASP 6.6.1", "values": {"formation energy": -1.193}, "minus_measured": {"formation energy": -0.068}, "volume_above_measured_percent": -2.6, "magnetic_order": "none"}, {"method": "optB88-vdW", "program": "VASP 6.6.1", "values": {"formation energy": -1.181}, "minus_measured": {"formation energy": -0.056}, "volume_above_measured_percent": -1.2, "magnetic_order": "none"}, {"method": "PBE+D3", "program": "our DFT code", "values": {"formation energy": -1.081}, "minus_measured": {"formation energy": 0.044}, "volume_above_measured_percent": -3.9, "magnetic_order": "none", "vCPU_hours": 0.12, "longest_run": "Our DFT code, PBE+D3 single point (4 atoms, 1,728 k-points, spin-polarised, light settings): 23 s on 4 vCPUs (Intel Xeon)"}, {"method": "rev-vdW-DF2", "program": "VASP 6.6.1", "values": {"formation energy": -1.168}, "minus_measured": {"formation energy": -0.043}, "volume_above_measured_percent": -2.5, "magnetic_order": "none"}, {"method": "revPBE+D3", "program": "our DFT code", "values": {"formation energy": -1.052}, "minus_measured": {"formation energy": 0.073}, "volume_above_measured_percent": -5.3, "magnetic_order": "none", "vCPU_hours": 0.1, "longest_run": "Our DFT code, revPBE+D3 relaxation (4 atoms, 1,134 k-points, spin-polarised, 4 steps): 16 s on 4 vCPUs (Intel Xeon)"}, {"method": "rVV10", "program": "VASP 6.6.1", "values": {"formation energy": -1.006}, "minus_measured": {"formation energy": 0.119}, "volume_above_measured_percent": 1.7, "magnetic_order": "antiferromagnetic"}, {"method": "vdW-DF-cx", "program": "VASP 6.6.1", "values": {"formation energy": -1.209}, "minus_measured": {"formation energy": -0.084}, "volume_above_measured_percent": -3.5, "magnetic_order": "none"}, {"method": "vdW-DF2", "program": "VASP 6.6.1", "values": {"formation energy": -0.924}, "minus_measured": {"formation energy": 0.201}, "volume_above_measured_percent": 7.0, "magnetic_order": "antiferromagnetic"}, {"method": "vdW-DF3-opt2", "program": "VASP 6.6.1", "values": {"formation energy": -1.204}, "minus_measured": {"formation energy": -0.079}, "volume_above_measured_percent": -2.8, "magnetic_order": "none"}, {"method": "BEEF-vdW, with its ensemble's spread", "program": "VASP 6.6.1", "relaxed_again_from": "r²SCAN", "magnetic_order_of_its_ground_state": "antiferromagnetic", "uncertainty_of_the_calculation": {"formation energy": 0.23}, "values": {"formation energy": -0.888}, "minus_measured": {"formation energy": 0.237}}], "meta-GGAs": [{"method": "LAK", "program": "VASP 6.6.1", "values": {"formation energy": -1.13}, "minus_measured": {"formation energy": -0.005}, "volume_above_measured_percent": 4.9, "magnetic_order": "antiferromagnetic", "notes_on_the_results": {"notes": ["Its formation energy is from bcc V (space group Im-3m, antiferromagnetic in LAK, unlike the real metal) and N₂ molecules."]}}, {"method": "MS2", "program": "VASP 6.6.1", "notes": ["In our tests on magnetic metals, MS2's runs in VASP on one structure settled in states up to 0.17 eV per atom apart."], "values": {"formation energy": -1.161}, "minus_measured": {"formation energy": -0.036}, "volume_above_measured_percent": 1.3, "magnetic_order": "antiferromagnetic"}, {"method": "revTPSS", "program": "VASP 6.6.1", "notes": ["In our tests this functional took one or more elements, which it isn't run on, to energies that seem too low by over 0.1 eV per atom. A compound could do the same."], "values": {"formation energy": -1.064}, "minus_measured": {"formation energy": 0.061}, "volume_above_measured_percent": -1.7, "magnetic_order": "antiferromagnetic"}, {"method": "r²SCAN", "program": "our DFT code", "values": {"formation energy": -1.223, "cohesive energy": 5.95}, "minus_measured": {"formation energy": -0.098, "cohesive energy": -0.31}, "volume_above_measured_percent": 1.1, "magnetic_order": "antiferromagnetic", "vCPU_hours": 1.9, "longest_run": "Our DFT code, r²SCAN relaxation (8 atoms, 3,456 k-points, spin-polarised, 8 steps): 1.8 min on 16 vCPUs (AMD EPYC)"}, {"method": "r²SCAN", "program": "VASP 6.6.1", "values": {"formation energy": -1.235, "cohesive energy": 5.95}, "minus_measured": {"formation energy": -0.11, "cohesive energy": -0.31}, "volume_above_measured_percent": 1.3, "magnetic_order": "antiferromagnetic"}, {"method": "r²SCAN", "program": "ABINIT 10.8.3", "notes": ["With this program's PAW files, the formation energies of some oxides, nitrides and fluorides lay 0.04 to 0.07 eV per atom from another program's in tests."], "values": {"formation energy": -1.19}, "minus_measured": {"formation energy": -0.065}, "volume_above_measured_percent": 2.1, "magnetic_order": "antiferromagnetic"}, {"method": "r²SCAN+D3", "program": "our DFT code", "values": {"formation energy": -1.272}, "minus_measured": {"formation energy": -0.147}, "volume_above_measured_percent": -0.4, "magnetic_order": "antiferromagnetic", "vCPU_hours": 4.3, "longest_run": "Our DFT code, r²SCAN+D3 relaxation (8 atoms, 3,456 k-points, spin-polarised, 7 steps): 5.9 min on 16 vCPUs (Intel Xeon)"}, {"method": "r²SCAN+D4", "program": "our DFT code", "values": {"formation energy": -1.304}, "minus_measured": {"formation energy": -0.179}, "volume_above_measured_percent": 0.0, "magnetic_order": "antiferromagnetic", "vCPU_hours": 2.2, "longest_run": "Our DFT code, r²SCAN+D4 relaxation (8 atoms, 3,456 k-points, spin-polarised, 8 steps): 2.9 min on 16 vCPUs (AMD EPYC)"}, {"method": "r²SCAN+rVV10", "program": "our DFT code", "values": {"formation energy": -1.295, "cohesive energy": 6.16}, "minus_measured": {"formation energy": -0.17, "cohesive energy": -0.1}, "volume_above_measured_percent": 0.4, "magnetic_order": "antiferromagnetic", "vCPU_hours": 4.5, "longest_run": "Our DFT code, r²SCAN+rVV10 relaxation (8 atoms, 588 k-points, spin-polarised, 9 steps): 5.7 min on 16 vCPUs (Intel Xeon)"}, {"method": "r²SCAN-L", "program": "VASP 6.6.1", "notes": ["In our tests this functional took one or more elements, which it isn't run on, to energies that seem too low by over 0.1 eV per atom. A compound could do the same."], "values": {"formation energy": -1.129}, "minus_measured": {"formation energy": -0.004}, "volume_above_measured_percent": 0.9, "magnetic_order": "antiferromagnetic"}, {"method": "SCAN", "program": "VASP 6.6.1", "values": {"formation energy": -1.237}, "minus_measured": {"formation energy": -0.112}, "volume_above_measured_percent": 1.3, "magnetic_order": "antiferromagnetic", "notes_on_the_results": {"notes": ["Its formation energy is from bcc V (space group Im-3m, ferromagnetic in SCAN, unlike the real metal) and N₂ molecules."]}}], "hybrid functionals": [{"method": "HSE06", "program": "our DFT code", "values": {"formation energy": -1.324}, "minus_measured": {"formation energy": -0.199}, "volume_above_measured_percent": 3.6, "magnetic_order": "antiferromagnetic", "vCPU_hours": 91, "longest_run": "Our DFT code, HSE06 single point with band energies (8 atoms, 245 k-points, bands at 2 k-points, spin-polarised): 1.9 h on 16 vCPUs (Intel Xeon)", "notes_on_the_results": {"notes": ["Its formation energy is from bcc V (space group Im-3m, ferromagnetic in the lowest state that our search found in HSE06, unlike the real metal; the moments lower it by about 35 meV per atom) and N₂ molecules."]}}, {"method": "HSE06+D3", "program": "our DFT code", "values": {"formation energy": -1.386}, "minus_measured": {"formation energy": -0.261}, "volume_above_measured_percent": -0.1, "magnetic_order": "antiferromagnetic", "vCPU_hours": 255, "longest_run": "Our DFT code, HSE06+D3 single point (4 atoms, 1,728 k-points, spin-polarised): 6.7 h on 16 vCPUs (AMD EPYC)", "notes_on_the_results": {"notes": ["Its formation energy is from bcc V (space group Im-3m, ferromagnetic in the lowest state that our search found in HSE06+D3, unlike the real metal; the moments lower it by about 35 meV per atom) and N₂ molecules."]}}, {"method": "HSEsol", "program": "our DFT code", "values": {"formation energy": -1.402}, "minus_measured": {"formation energy": -0.277}, "volume_above_measured_percent": 0.8, "magnetic_order": "antiferromagnetic", "vCPU_hours": 159, "longest_run": "Our DFT code, HSEsol single point with band energies (8 atoms, 245 k-points, bands at 2 k-points, spin-polarised): 3.9 h on 16 vCPUs (Intel Xeon)", "notes_on_the_results": {"notes": ["Its formation energy is from bcc V (space group Im-3m, ferromagnetic in the lowest state that our search found in HSEsol, unlike the real metal) and N₂ molecules."]}}, {"method": "PBE0", "program": "our DFT code", "values": {"formation energy": -1.34}, "minus_measured": {"formation energy": -0.215}, "volume_above_measured_percent": 3.7, "magnetic_order": "antiferromagnetic", "vCPU_hours": 164, "longest_run": "Our DFT code, PBE0 single point with band energies (8 atoms, 245 k-points, bands at 8 k-points, spin-polarised): 3.0 h on 16 vCPUs (AMD EPYC)", "notes_on_the_results": {"notes": ["Its formation energy is from bcc V (space group Im-3m, ferromagnetic in the lowest state that our search found in PBE0, unlike the real metal) and N₂ molecules."]}}, {"method": "r²SCAN0", "program": "our DFT code", "values": {"formation energy": -1.618}, "minus_measured": {"formation energy": -0.493}, "volume_above_measured_percent": 4.6, "magnetic_order": "antiferromagnetic", "vCPU_hours": 251, "longest_run": "Our DFT code, r²SCAN0 single point (4 atoms, 1,728 k-points, spin-polarised): 14 h on 16 vCPUs (Intel Xeon)", "notes_on_the_results": {"notes": ["Its formation energy is from bcc V (space group Im-3m, ferromagnetic in the lowest state that our search found in r²SCAN0, unlike the real metal) and N₂ molecules."]}}], "the RPA": [{"method": "RPA", "program": "VASP 6.6.1", "structure_from": "r²SCAN", "magnetic_order_of_its_ground_state": "antiferromagnetic", "uncertainty_of_the_calculation": {"formation energy": 0.04}, "notes": ["In our two tests on magnetic alloys the RPA was no surer than r²SCAN: both came within 0.02 eV per atom of CoPt's measured formation enthalpy, and bound FePt about 0.1 too strongly.", "The RPA's orbitals, r²SCAN's and not PBEsol's, were chosen here partly because they matched measured energies and volumes slightly better, in tests that may have included this crystal."], "values": {"formation energy": -0.99}, "minus_measured": {"formation energy": 0.14}}]}, "without_a_value": [{"methods": ["PBE+U in our DFT code"], "why": "It ran, and gave no value of this that we count."}, {"methods": ["AFQMC on cohesion, on r²SCAN in our DFT code"], "why": "Our set-up doesn't run it: As it's set up here, AFQMC walks closed shells at one k-point, so it takes only an insulator without moments, and this crystal isn't one."}, {"methods": ["diffusion Monte Carlo on cohesion, on r²SCAN in our DFT code"], "why": "Our set-up doesn't run it: As it's set up here, diffusion Monte Carlo takes only an insulator without moments, and this crystal isn't one."}]}